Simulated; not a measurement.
{"formula": "UB2", "space_group": "P6/mmm", "property": "cell", "units": {"volume": "Å³ per atom", "a": "Å", "c": "Å"}, "notes": ["The measured volume is a single paper's, mostly at room temperature, and other papers' can differ from it by 1 or 2%.", "A calculated cell leaves out zero-point and thermal expansion, unless its method names them.", "The starting structure is a measured one from the Crystallography Open Database, with 3 atoms in the primitive cell.", "Each ground state has the lowest of a few collinear magnetic orders, which needn't be the real crystal's.", "A method without structure_from relaxed the crystal itself. Its time sums all of its runs on this crystal, with any search of magnetic orders. A method with structure_from starts from that ground state, whose runs its time leaves out, and so does one with relaxed_again_from, which then relaxes the crystal by its own method. Runs on elements and free atoms, which many crystals share, are mostly left out too. Machines differ, so like runs' times can differ severalfold. K-points are counted before symmetry."], "measured": [{"quantity": "volume", "value": 11.28, "conditions": "at an unlisted temperature", "source": "Toth et al., Monatshefte für Chemie - Chemical Monthly, 1961; COD 1510847"}, {"quantity": "a", "value": 3.13, "conditions": "at an unlisted temperature", "source": "Toth et al., Monatshefte für Chemie - Chemical Monthly, 1961; COD 1510847"}, {"quantity": "c", "value": 3.989, "conditions": "at an unlisted temperature", "source": "Toth et al., Monatshefte für Chemie - Chemical Monthly, 1961; COD 1510847"}], "calculated": {"learned potentials": [{"method": "MACE-MPA-0 (a learned potential that was trained on PBE), at its own relaxed structure and not DFT's", "program": "UPET 0.3.1; MACE 0.3.16; ASE 3.30", "calculation": "a look by learned potentials", "values": {"volume": 10.94}, "minus_measured": {"volume": -0.34}, "vCPU_hours": 0.17, "longest_run": "The learned potentials MACE-MPA-0, PET-OMat and PET-OMATPES, relaxation in each (20 atoms): 30 s on 4 vCPUs (Intel Xeon)", "time_is_shared_with": ["PET-OMATPES", "PET-OMat"]}, {"method": "PET-OMat (a learned potential that was trained on PBE), at its own relaxed structure and not DFT's", "program": "UPET 0.3.1; MACE 0.3.16; ASE 3.30", "calculation": "a look by learned potentials", "values": {"volume": 11.01}, "minus_measured": {"volume": -0.27}, "vCPU_hours": 0.17, "longest_run": "The learned potentials MACE-MPA-0, PET-OMat and PET-OMATPES, relaxation in each (20 atoms): 30 s on 4 vCPUs (Intel Xeon)", "time_is_shared_with": ["PET-OMATPES", "MACE-MPA-0"]}, {"method": "PET-OMATPES (a learned potential that was trained on r²SCAN), at its own relaxed structure and not DFT's", "program": "UPET 0.3.1; MACE 0.3.16; ASE 3.30", "calculation": "a look by learned potentials", "values": {"volume": 11.12}, "minus_measured": {"volume": -0.16}, "vCPU_hours": 0.17, "longest_run": "The learned potentials MACE-MPA-0, PET-OMat and PET-OMATPES, relaxation in each (20 atoms): 30 s on 4 vCPUs (Intel Xeon)", "time_is_shared_with": ["PET-OMat", "MACE-MPA-0"]}], "the local density approximation": [{"method": "LDA", "program": "our DFT code", "values": {"volume": 10.53, "a": 3.027, "c": 3.979}, "minus_measured": {"volume": -0.75, "a": -0.103, "c": -0.01}, "volume_above_measured_percent": -6.7, "magnetic_order": "none", "vCPU_hours": 0.066, "longest_run": "Our DFT code, LDA relaxation (3 atoms, 8,228 k-points, 6 steps): 17 s on 4 vCPUs (AMD EPYC)"}], "GGAs": [{"method": "AM05", "program": "VASP 6.6.1", "values": {"volume": 10.65, "a": 3.05, "c": 3.964}, "minus_measured": {"volume": -0.63, "a": -0.08, "c": -0.025}, "volume_above_measured_percent": -5.6, "magnetic_order": "none"}, {"method": "BLYP", "program": "our DFT code", "values": {"volume": 11.62, "a": 3.124, "c": 4.123}, "minus_measured": {"volume": 0.34, "a": -0.006, "c": 0.134}, "volume_above_measured_percent": 3.0, "magnetic_order": "none", "vCPU_hours": 0.082, "longest_run": "Our DFT code, BLYP relaxation (3 atoms, 7,056 k-points, 5 steps): 18 s on 4 vCPUs (AMD EPYC)"}, {"method": "PBE", "program": "VASP 6.6.1", "values": {"volume": 11.03, "a": 3.086, "c": 4.012}, "minus_measured": {"volume": -0.25, "a": -0.044, "c": 0.023}, "volume_above_measured_percent": -2.2, "magnetic_order": "none"}, {"method": "PBE", "program": "our DFT code", "values": {"volume": 11.04, "a": 3.085, "c": 4.019}, "minus_measured": {"volume": -0.24, "a": -0.045, "c": 0.03}, "volume_above_measured_percent": -2.1, "magnetic_order": "none", "vCPU_hours": 0.067, "longest_run": "Our DFT code, PBE relaxation (3 atoms, 8,228 k-points, 5 steps): 13 s on 4 vCPUs (AMD EPYC)"}, {"method": "PBEsol", "program": "our DFT code", "values": {"volume": 10.73, "a": 3.054, "c": 3.986}, "minus_measured": {"volume": -0.55, "a": -0.076, "c": -0.003}, "volume_above_measured_percent": -4.9, "magnetic_order": "none", "vCPU_hours": 0.066, "longest_run": "Our DFT code, PBEsol relaxation (3 atoms, 8,228 k-points, 5 steps): 14 s on 4 vCPUs (AMD EPYC)"}, {"method": "PBEsol", "program": "VASP 6.6.1", "values": {"volume": 10.72, "a": 3.055, "c": 3.979}, "minus_measured": {"volume": -0.56, "a": -0.075, "c": -0.01}, "volume_above_measured_percent": -4.9, "magnetic_order": "none"}, {"method": "revPBE", "program": "our DFT code", "values": {"volume": 11.17, "a": 3.1, "c": 4.029}, "minus_measured": {"volume": -0.11, "a": -0.03, "c": 0.04}, "volume_above_measured_percent": -0.9, "magnetic_order": "none", "vCPU_hours": 0.068, "longest_run": "Our DFT code, revPBE relaxation (3 atoms, 7,497 k-points, 5 steps): 12 s on 4 vCPUs (AMD EPYC)"}, {"method": "RPBE", "program": "our DFT code", "values": {"volume": 11.22, "a": 3.105, "c": 4.032}, "minus_measured": {"volume": -0.06, "a": -0.025, "c": 0.043}, "volume_above_measured_percent": -0.5, "magnetic_order": "none", "vCPU_hours": 0.068, "longest_run": "Our DFT code, RPBE relaxation (3 atoms, 7,497 k-points, 5 steps): 12 s on 4 vCPUs (AMD EPYC)"}], "GGAs with dispersion forces": [{"method": "BEEF-vdW", "program": "VASP 6.6.1", "values": {"volume": 11.1, "a": 3.092, "c": 4.021}, "minus_measured": {"volume": -0.18, "a": -0.038, "c": 0.032}, "volume_above_measured_percent": -1.6, "magnetic_order": "none"}, {"method": "optB86b-vdW", "program": "VASP 6.6.1", "values": {"volume": 11.0, "a": 3.079, "c": 4.02}, "minus_measured": {"volume": -0.28, "a": -0.051, "c": 0.031}, "volume_above_measured_percent": -2.5, "magnetic_order": "none"}, {"method": "optB88-vdW", "program": "VASP 6.6.1", "values": {"volume": 11.19, "a": 3.091, "c": 4.057}, "minus_measured": {"volume": -0.09, "a": -0.039, "c": 0.068}, "volume_above_measured_percent": -0.8, "magnetic_order": "none"}, {"method": "PBE+D3", "program": "our DFT code", "values": {"volume": 10.7, "a": 3.048, "c": 3.99}, "minus_measured": {"volume": -0.58, "a": -0.082, "c": 0.001}, "volume_above_measured_percent": -5.1, "magnetic_order": "none", "vCPU_hours": 0.076, "longest_run": "Our DFT code, PBE+D3 relaxation (3 atoms, 8,228 k-points, 5 steps): 17 s on 4 vCPUs (AMD EPYC)"}, {"method": "rev-vdW-DF2", "program": "VASP 6.6.1", "values": {"volume": 10.98, "a": 3.076, "c": 4.019}, "minus_measured": {"volume": -0.3, "a": -0.054, "c": 0.03}, "volume_above_measured_percent": -2.7, "magnetic_order": "none"}, {"method": "revPBE+D3", "program": "our DFT code", "values": {"volume": 10.55, "a": 3.031, "c": 3.977}, "minus_measured": {"volume": -0.73, "a": -0.099, "c": -0.012}, "volume_above_measured_percent": -6.5, "magnetic_order": "none", "vCPU_hours": 0.069, "longest_run": "Our DFT code, revPBE+D3 relaxation (3 atoms, 8,228 k-points, 5 steps): 16 s on 4 vCPUs (AMD EPYC)"}, {"method": "rVV10", "program": "VASP 6.6.1", "values": {"volume": 11.35, "a": 3.117, "c": 4.047}, "minus_measured": {"volume": 0.07, "a": -0.013, "c": 0.058}, "volume_above_measured_percent": 0.6, "magnetic_order": "none"}, {"method": "vdW-DF-cx", "program": "VASP 6.6.1", "values": {"volume": 10.91, "a": 3.072, "c": 4.004}, "minus_measured": {"volume": -0.37, "a": -0.058, "c": 0.015}, "volume_above_measured_percent": -3.3, "magnetic_order": "none"}, {"method": "vdW-DF2", "program": "VASP 6.6.1", "values": {"volume": 12.0, "a": 3.161, "c": 4.158}, "minus_measured": {"volume": 0.72, "a": 0.031, "c": 0.169}, "volume_above_measured_percent": 6.3, "magnetic_order": "ferromagnetic, undecided"}, {"method": "vdW-DF3-opt2", "program": "VASP 6.6.1", "values": {"volume": 10.94, "a": 3.072, "c": 4.016}, "minus_measured": {"volume": -0.34, "a": -0.058, "c": 0.027}, "volume_above_measured_percent": -3.0, "magnetic_order": "none"}], "meta-GGAs": [{"method": "LAK", "program": "VASP 6.6.1", "values": {"volume": 11.42, "a": 3.111, "c": 4.088}, "minus_measured": {"volume": 0.14, "a": -0.019, "c": 0.099}, "volume_above_measured_percent": 1.2, "magnetic_order": "ferromagnetic"}, {"method": "MS2", "program": "VASP 6.6.1", "values": {"volume": 10.65, "a": 3.031, "c": 4.015}, "minus_measured": {"volume": -0.63, "a": -0.099, "c": 0.026}, "volume_above_measured_percent": -5.6, "magnetic_order": "none"}, {"method": "revTPSS", "program": "VASP 6.6.1", "values": {"volume": 10.73, "a": 3.06, "c": 3.97}, "minus_measured": {"volume": -0.55, "a": -0.07, "c": -0.019}, "volume_above_measured_percent": -4.9, "magnetic_order": "none"}, {"method": "r²SCAN", "program": "our DFT code", "values": {"volume": 11.14, "a": 3.086, "c": 4.054}, "minus_measured": {"volume": -0.14, "a": -0.044, "c": 0.065}, "volume_above_measured_percent": -1.2, "magnetic_order": "ferromagnetic, undecided", "vCPU_hours": 1.4, "longest_run": "Our DFT code, r²SCAN relaxation (12 atoms, 648 k-points, spin-polarised, 5 steps): 75 s on 16 vCPUs (AMD EPYC)"}, {"method": "r²SCAN", "program": "VASP 6.6.1", "values": {"volume": 11.15, "a": 3.087, "c": 4.05}, "minus_measured": {"volume": -0.13, "a": -0.043, "c": 0.061}, "volume_above_measured_percent": -1.2, "magnetic_order": "ferromagnetic, undecided"}, {"method": "r²SCAN+D3", "program": "our DFT code", "values": {"volume": 10.98, "a": 3.07, "c": 4.036}, "minus_measured": {"volume": -0.3, "a": -0.06, "c": 0.047}, "volume_above_measured_percent": -2.7, "magnetic_order": "ferromagnetic, undecided", "vCPU_hours": 1.8, "longest_run": "Our DFT code, r²SCAN+D3 single point (12 atoms, 2,592 k-points, spin-polarised): 2.9 min on 16 vCPUs (Intel Xeon)"}, {"method": "r²SCAN+D4", "program": "our DFT code", "values": {"volume": 11.03, "a": 3.075, "c": 4.038}, "minus_measured": {"volume": -0.25, "a": -0.055, "c": 0.049}, "volume_above_measured_percent": -2.3, "magnetic_order": "ferromagnetic, undecided", "vCPU_hours": 1.2, "longest_run": "Our DFT code, r²SCAN+D4 relaxation (12 atoms, 288 k-points, spin-polarised, 7 steps): 55 s on 16 vCPUs (Intel Xeon)"}, {"method": "r²SCAN+rVV10", "program": "our DFT code", "values": {"volume": 11.06, "a": 3.078, "c": 4.044}, "minus_measured": {"volume": -0.22, "a": -0.052, "c": 0.055}, "volume_above_measured_percent": -2.0, "magnetic_order": "ferromagnetic, undecided", "vCPU_hours": 1.1, "longest_run": "Our DFT code, r²SCAN+rVV10 relaxation (12 atoms, 288 k-points, spin-polarised, 8 steps): 59 s on 16 vCPUs (AMD EPYC)"}, {"method": "SCAN", "program": "VASP 6.6.1", "notes": ["In our first four compounds of uranium, SCAN in VASP lay unusually far from r²SCAN, by 0.6 to 0.9 eV per U and 3 to 5% in volume. We haven't checked whether that comes from the functional or from its PAW file, which was made for PBE."], "values": {"volume": 10.66, "a": 3.032, "c": 4.018}, "minus_measured": {"volume": -0.62, "a": -0.098, "c": 0.029}, "volume_above_measured_percent": -5.5, "magnetic_order": "none"}], "hybrid functionals": [{"method": "B3LYP", "program": "our DFT code", "values": {"volume": 11.59, "a": 3.133, "c": 4.092}, "minus_measured": {"volume": 0.31, "a": 0.003, "c": 0.103}, "volume_above_measured_percent": 2.8, "magnetic_order": "antiferromagnetic", "vCPU_hours": 13, "longest_run": "Our DFT code, B3LYP single point (6 atoms, 400 k-points, spin-polarised): 16 min on 16 vCPUs (Intel Xeon)"}, {"method": "HSE06", "program": "our DFT code", "values": {"volume": 11.12, "a": 3.1, "c": 4.007}, "minus_measured": {"volume": -0.16, "a": -0.03, "c": 0.018}, "volume_above_measured_percent": -1.4, "magnetic_order": "antiferromagnetic", "vCPU_hours": 8.1, "longest_run": "Our DFT code, HSE06 relaxation (6 atoms, 400 k-points, spin-polarised, 6 steps): 10 min on 16 vCPUs (AMD EPYC)"}, {"method": "HSE06+D3", "program": "our DFT code", "values": {"volume": 10.59, "a": 3.04, "c": 3.972}, "minus_measured": {"volume": -0.69, "a": -0.09, "c": -0.017}, "volume_above_measured_percent": -6.1, "magnetic_order": "antiferromagnetic", "vCPU_hours": 7.8, "longest_run": "Our DFT code, HSE06+D3 relaxation (6 atoms, 400 k-points, spin-polarised, 6 steps): 12 min on 16 vCPUs (AMD EPYC)"}, {"method": "PBE0", "program": "our DFT code", "values": {"volume": 11.15, "a": 3.105, "c": 4.007}, "minus_measured": {"volume": -0.13, "a": -0.025, "c": 0.018}, "volume_above_measured_percent": -1.2, "magnetic_order": "antiferromagnetic", "vCPU_hours": 14, "longest_run": "Our DFT code, PBE0 relaxation (6 atoms, 400 k-points, spin-polarised, 5 steps): 17 min on 16 vCPUs (AMD EPYC)"}, {"method": "r²SCAN0", "program": "our DFT code", "values": {"volume": 11.32, "a": 3.126, "c": 4.012}, "minus_measured": {"volume": 0.04, "a": -0.004, "c": 0.023}, "volume_above_measured_percent": 0.4, "magnetic_order": "ferromagnetic, undecided", "vCPU_hours": 13, "longest_run": "Our DFT code, r²SCAN0 single point (3 atoms, 800 k-points, spin-polarised): 15 min on 16 vCPUs (Intel Xeon)"}, {"method": "r²SCANh", "program": "our DFT code", "values": {"volume": 11.1, "a": 3.085, "c": 4.04}, "minus_measured": {"volume": -0.18, "a": -0.045, "c": 0.051}, "volume_above_measured_percent": -1.6, "magnetic_order": "ferromagnetic, undecided", "vCPU_hours": 8.4, "longest_run": "Our DFT code, r²SCANh single point (6 atoms, 400 k-points, spin-polarised): 6.5 min on 16 vCPUs (AMD EPYC)"}]}, "without_a_value": [{"methods": ["HSEsol in our DFT code"], "why": "It gave no result. The electrons did not reach self-consistency."}, {"methods": ["r²SCAN in ABINIT"], "why": "Our set-up doesn't run it."}, {"methods": ["OFR2 in VASP"], "why": "Our set-up doesn't run it."}]}